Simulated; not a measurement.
{"formula": "LiCrGe2O6", "space_group": "P2_1/c", "property": "magnetic order and moments", "units": {"spin moment of Cr": "μB"}, "notes": ["A real order can be non-collinear, or repeat over a longer distance than any of the few arrangements that are calculated.", "An ordered moment that is measured by neutrons includes the orbital part, and in an antiferromagnet is lowered by zero-point fluctuations of the spins, while a calculated one is the spin within a sphere.", "An atom's calculated moment is the spin within a sphere whose radius is about 0.4 of its shortest bond. That isn't what is measured: in an ionic crystal it leaves out part of the ion's spin, a tenth in one test. So no difference from a measured moment is worked out.", "A calculated order is given here only by its sort, so an antiferromagnetic one may have another pattern than the measured one.", "The measured volume is a single paper's, mostly at room temperature, and other papers' can differ from it by 1 or 2%.", "A ground state's magnetic order is among collinear orders.", "A ground state's spin moment of Cr is of the spin within an atomic sphere.", "A hybrid's magnetic order is among a few collinear orders from r²SCAN's search.", "The starting structure is a measured one from the Crystallography Open Database, with 40 atoms in the primitive cell.", "The ground states with a U are in r²SCAN+U (U = 1 eV on Cr) and PBE+U (U = 2.8 eV on Cr).", "Each ground state has the lowest of a few collinear magnetic orders, which needn't be the real crystal's.", "A method without structure_from relaxed the crystal itself. Its time sums all of its runs on this crystal, with any search of magnetic orders. A method with structure_from starts from that ground state, whose runs its time leaves out, and so does one with relaxed_again_from, which then relaxes the crystal by its own method. Runs on elements and free atoms, which many crystals share, are mostly left out too. Machines differ, so like runs' times can differ severalfold. K-points are counted before symmetry."], "caution": "Some of these results are doubtful; see the notes after them.", "measured": [{"quantity": "magnetic order", "value": "antiferromagnetic", "conditions": "at low temperature", "source": "quoted by Janson et al., arXiv:1402.5054, 2014"}, {"quantity": "ordered moment of Cr", "value": 2.33, "source": "quoted by Janson et al., arXiv:1402.5054, 2014"}], "calculated": {"the local density approximation": [{"method": "LDA", "program": "our DFT code", "values": {"magnetic order": "antiferromagnetic", "spin moment of Cr": 2.21}, "volume_above_measured_percent": -4.3, "vCPU_hours": 2.8, "longest_run": "Our DFT code, LDA single point with band energies (40 atoms, 112 k-points, bands at 67 k-points, spin-polarised): 3.3 min on 16 vCPUs (Intel Xeon)"}], "GGAs": [{"method": "AM05", "program": "VASP 6.6.1", "values": {"magnetic order": "antiferromagnetic", "spin moment of Cr": 2.29}, "volume_above_measured_percent": 0.6}, {"method": "BLYP", "program": "our DFT code", "values": {"magnetic order": "antiferromagnetic", "spin moment of Cr": 2.33}, "volume_above_measured_percent": 7.4, "vCPU_hours": 3.1, "longest_run": "Our DFT code, BLYP single point with band energies (40 atoms, 84 k-points, bands at 58 k-points, spin-polarised): 2.3 min on 16 vCPUs (AMD EPYC)"}, {"method": "PBE", "program": "our DFT code", "values": {"magnetic order": "antiferromagnetic", "spin moment of Cr": 2.31}, "volume_above_measured_percent": 3.9, "vCPU_hours": 3.6, "longest_run": "Our DFT code, PBE relaxation (40 atoms, 90 k-points, spin-polarised, 5 steps): 3.3 min on 16 vCPUs (Intel Xeon)"}, {"method": "PBEsol", "program": "our DFT code", "values": {"magnetic order": "antiferromagnetic", "spin moment of Cr": 2.27}, "volume_above_measured_percent": -0.3, "vCPU_hours": 2.9, "longest_run": "Our DFT code, PBEsol single point with band energies (40 atoms, 96 k-points, bands at 66 k-points, spin-polarised): 2.3 min on 16 vCPUs (Intel Xeon)"}, {"method": "revPBE", "program": "our DFT code", "qualified_as": {"magnetic order": "undecided"}, "values": {"magnetic order": "ferromagnetic", "spin moment of Cr": 2.36}, "volume_above_measured_percent": 7.0, "vCPU_hours": 3.3, "longest_run": "Our DFT code, revPBE relaxation (40 atoms, 96 k-points, spin-polarised, 5 steps): 2.1 min on 16 vCPUs (Intel Xeon)"}, {"method": "RPBE", "program": "our DFT code", "qualified_as": {"magnetic order": "undecided"}, "values": {"magnetic order": "ferromagnetic", "spin moment of Cr": 2.37}, "volume_above_measured_percent": 8.0, "vCPU_hours": 2.7, "longest_run": "Our DFT code, RPBE single point (40 atoms, 96 k-points, spin-polarised): 90 s on 16 vCPUs (AMD EPYC)"}], "GGAs with dispersion forces": [{"method": "BEEF-vdW", "program": "VASP 6.6.1", "values": {"magnetic order": "antiferromagnetic", "spin moment of Cr": 2.38}, "volume_above_measured_percent": 4.9}, {"method": "optB86b-vdW", "program": "VASP 6.6.1", "values": {"magnetic order": "antiferromagnetic", "spin moment of Cr": 2.31}, "volume_above_measured_percent": 1.0}, {"method": "optB88-vdW", "program": "VASP 6.6.1", "values": {"magnetic order": "antiferromagnetic", "spin moment of Cr": 2.31}, "volume_above_measured_percent": 1.9}, {"method": "PBE+D3", "program": "our DFT code", "values": {"magnetic order": "antiferromagnetic", "spin moment of Cr": 2.3}, "volume_above_measured_percent": 1.1, "vCPU_hours": 2.7, "longest_run": "Our DFT code, PBE+D3 single point with band energies (40 atoms, 90 k-points, bands at 67 k-points, spin-polarised): 1.7 min on 16 vCPUs (AMD EPYC)"}, {"method": "rev-vdW-DF2", "program": "VASP 6.6.1", "values": {"magnetic order": "antiferromagnetic", "spin moment of Cr": 2.3}, "volume_above_measured_percent": 1.2}, {"method": "revPBE+D3", "program": "our DFT code", "values": {"magnetic order": "antiferromagnetic", "spin moment of Cr": 2.31}, "volume_above_measured_percent": 1.2, "vCPU_hours": 3.0, "longest_run": "Our DFT code, revPBE+D3 single point with band energies (40 atoms, 90 k-points, bands at 67 k-points, spin-polarised): 1.9 min on 16 vCPUs (Intel Xeon)"}, {"method": "rVV10", "program": "VASP 6.6.1", "values": {"magnetic order": "antiferromagnetic", "spin moment of Cr": 2.29}, "volume_above_measured_percent": 3.7}, {"method": "vdW-DF-cx", "program": "VASP 6.6.1", "values": {"magnetic order": "antiferromagnetic", "spin moment of Cr": 2.3}, "volume_above_measured_percent": 0.1}, {"method": "vdW-DF2", "program": "VASP 6.6.1", "values": {"magnetic order": "antiferromagnetic", "spin moment of Cr": 2.33}, "volume_above_measured_percent": 8.4}, {"method": "vdW-DF3-opt2", "program": "VASP 6.6.1", "caution": "Some of these results are doubtful; see the notes after them.", "values": {"magnetic order": "antiferromagnetic", "spin moment of Cr": 2.3}, "volume_above_measured_percent": 0.8}], "meta-GGAs": [{"method": "LAK", "program": "VASP 6.6.1", "qualified_as": {"magnetic order": "undecided"}, "values": {"magnetic order": "ferromagnetic", "spin moment of Cr": 2.41}, "volume_above_measured_percent": 3.4}, {"method": "MS2", "program": "VASP 6.6.1", "qualified_as": {"magnetic order": "undecided"}, "values": {"magnetic order": "ferromagnetic", "spin moment of Cr": 2.34}, "volume_above_measured_percent": 0.5}, {"method": "r²SCAN", "program": "our DFT code", "qualified_as": {"magnetic order": "undecided"}, "values": {"magnetic order": "ferromagnetic", "spin moment of Cr": 2.37}, "volume_above_measured_percent": 0.3, "vCPU_hours": 6.0, "longest_run": "Our DFT code, r²SCAN relaxation (80 atoms, 60 k-points, spin-polarised, 5 steps): 6.2 min on 16 vCPUs (Intel Xeon)"}, {"method": "r²SCAN", "program": "VASP 6.6.1", "qualified_as": {"magnetic order": "undecided"}, "values": {"magnetic order": "ferromagnetic", "spin moment of Cr": 2.37}, "volume_above_measured_percent": 0.7}, {"method": "r²SCAN+D3", "program": "our DFT code", "caution": "Some of these results are doubtful; see the notes after them.", "values": {"magnetic order": "antiferromagnetic", "spin moment of Cr": 2.35}, "volume_above_measured_percent": -0.9, "vCPU_hours": 3.3, "longest_run": "Our DFT code, r²SCAN+D3 single point with band energies (40 atoms, 96 k-points, bands at 66 k-points, spin-polarised): 2.1 min on 16 vCPUs (AMD EPYC)"}, {"method": "r²SCAN+D4", "program": "our DFT code", "qualified_as": {"magnetic order": "undecided"}, "caution": "Some of these results are doubtful; see the notes after them.", "values": {"magnetic order": "antiferromagnetic", "spin moment of Cr": 2.36}, "volume_above_measured_percent": -0.8, "vCPU_hours": 4.3, "longest_run": "Our DFT code, r²SCAN+D4 single point with band energies (40 atoms, 96 k-points, bands at 66 k-points, spin-polarised): 3.4 min on 16 vCPUs (Intel Xeon)"}, {"method": "r²SCAN+rVV10", "program": "our DFT code", "caution": "Some of these results are doubtful; see the notes after them.", "values": {"magnetic order": "antiferromagnetic", "spin moment of Cr": 2.35}, "volume_above_measured_percent": -1.0, "vCPU_hours": 3.4, "longest_run": "Our DFT code, r²SCAN+rVV10 single point with band energies (40 atoms, 96 k-points, bands at 66 k-points, spin-polarised): 2.5 min on 16 vCPUs (Intel Xeon)"}, {"method": "SCAN", "program": "VASP 6.6.1", "qualified_as": {"magnetic order": "undecided"}, "values": {"magnetic order": "ferromagnetic", "spin moment of Cr": 2.36}, "volume_above_measured_percent": 0.2}], "functionals with a Hubbard U": [{"method": "PBE+U", "program": "our DFT code", "qualified_as": {"magnetic order": "undecided"}, "values": {"magnetic order": "ferromagnetic", "spin moment of Cr": 2.42}, "volume_above_measured_percent": 4.6, "vCPU_hours": 3.6, "longest_run": "Our DFT code, PBE+U single point (40 atoms, 16 k-points, light settings): 3.3 min on 4 vCPUs (Intel Xeon)"}, {"method": "r²SCAN+U", "program": "our DFT code", "qualified_as": {"magnetic order": "undecided"}, "values": {"magnetic order": "ferromagnetic", "spin moment of Cr": 2.4}, "volume_above_measured_percent": 0.5, "vCPU_hours": 2.8, "longest_run": "Our DFT code, r²SCAN+U single point (40 atoms, 96 k-points, spin-polarised): 78 s on 16 vCPUs (AMD EPYC)"}], "hybrid functionals": [{"method": "B3LYP", "program": "our DFT code", "qualified_as": {"magnetic order": "undecided"}, "values": {"magnetic order": "ferromagnetic", "spin moment of Cr": 2.4}, "volume_above_measured_percent": 3.7, "vCPU_hours": 15, "longest_run": "Our DFT code, r²SCAN relaxation (80 atoms, 60 k-points, spin-polarised, 5 steps): 6.2 min on 16 vCPUs (Intel Xeon)"}, {"method": "HSE06", "program": "our DFT code", "qualified_as": {"magnetic order": "undecided"}, "values": {"magnetic order": "ferromagnetic", "spin moment of Cr": 2.41}, "volume_above_measured_percent": 0.8, "vCPU_hours": 14, "longest_run": "Our DFT code, r²SCAN relaxation (80 atoms, 60 k-points, spin-polarised, 5 steps): 6.2 min on 16 vCPUs (Intel Xeon)"}, {"method": "HSE06+D3", "program": "our DFT code", "values": {"magnetic order": "antiferromagnetic", "spin moment of Cr": 2.39}, "volume_above_measured_percent": -2.0, "vCPU_hours": 10, "longest_run": "Our DFT code, HSE06+D3 single point (40 atoms, 12 k-points, spin-polarised): 6.9 min on 16 vCPUs (Intel Xeon)"}, {"method": "HSEsol", "program": "our DFT code", "qualified_as": {"magnetic order": "undecided"}, "values": {"magnetic order": "ferromagnetic", "spin moment of Cr": 2.38}, "volume_above_measured_percent": -2.1, "vCPU_hours": 42, "longest_run": "Our DFT code, HSEsol relaxation (80 atoms, 4 k-points, spin-polarised, 5 steps): 29 min on 32 vCPUs (Intel Xeon)"}, {"method": "PBE0", "program": "our DFT code", "qualified_as": {"magnetic order": "undecided"}, "values": {"magnetic order": "ferromagnetic", "spin moment of Cr": 2.4}, "volume_above_measured_percent": 0.7, "vCPU_hours": 14, "longest_run": "Our DFT code, r²SCAN relaxation (80 atoms, 60 k-points, spin-polarised, 5 steps): 6.2 min on 16 vCPUs (Intel Xeon)"}, {"method": "r²SCAN0", "program": "our DFT code", "qualified_as": {"magnetic order": "undecided"}, "values": {"magnetic order": "ferromagnetic", "spin moment of Cr": 2.42}, "volume_above_measured_percent": -1.3, "vCPU_hours": 17, "longest_run": "Our DFT code, r²SCAN0 single point (80 atoms, 4 k-points, spin-polarised): 6.4 min on 32 vCPUs (AMD EPYC)"}, {"method": "r²SCANh", "program": "our DFT code", "qualified_as": {"magnetic order": "undecided"}, "values": {"magnetic order": "ferromagnetic", "spin moment of Cr": 2.39}, "volume_above_measured_percent": -0.4, "vCPU_hours": 19, "longest_run": "Our DFT code, r²SCANh single point (80 atoms, 4 k-points, spin-polarised): 9.8 min on 32 vCPUs (Intel Xeon)"}]}, "without_a_value": [{"methods": ["revTPSS in VASP"], "why": "Our set-up doesn't run it."}, {"methods": ["OFR2 in VASP"], "why": "Our set-up doesn't run it."}], "notes_on_the_results": {"notes_on_several_methods": [{"methods": ["vdW-DF3-opt2", "r²SCAN+D3", "r²SCAN+D4", "r²SCAN+rVV10"], "note": "The order that is lowest in the list has no final run to set against this one, so the pattern of the opposed spins is in doubt."}]}}